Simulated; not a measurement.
{"formula": "GaN", "space_group": "P6_3mc", "property": "zero-point shift of the gap", "units": {"zero-point shift of the gap": "meV"}, "notes": ["The starting structure is a calculated one from the Materials Project, with 4 atoms in the primitive cell.", "A method without structure_from relaxed the crystal itself. Its time sums all of its runs on this crystal, with any search of magnetic orders. A method with structure_from starts from that ground state, whose runs its time leaves out, and so does one with relaxed_again_from, which then relaxes the crystal by its own method. Runs on elements and free atoms, which many crystals share, are mostly left out too. Machines differ, so like runs' times can differ severalfold. K-points are counted before symmetry."], "measured": [{"quantity": "zero-point shift of the gap", "value": -180, "conditions": "from extrapolating the gap's dependence on temperature", "source": "quoted by Miglio et al., arXiv:2011.12765, 2020"}], "calculated": {"with the shift by vibrations": [{"method": "r²SCAN's harmonic phonons, and in part a learned potential's expansion of a structure that it relaxed and DFT didn't", "program": "VASP 6.6.1; our DFT code; the learned potential PET-OMAD; the learned potential PET-MAD", "structure_from": "r²SCAN", "calculation": "the gap with temperature", "values": {"zero-point shift of the gap": -242}, "minus_measured": {"zero-point shift of the gap": -62}, "vCPU_hours": 7.7, "longest_run": "VASP, r²SCAN Allen–Heine–Cardona gap renormalisation with its ground state and finite-displacement supercells (72 atoms, 1 k-point, 28,512-point interpolated q-mesh of the 4-atom cell): 14 min on 32 vCPUs (AMD EPYC)"}]}}